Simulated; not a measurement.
{"formula": "Ga2O3", "space_group": "C2/m", "property": "heat capacity and entropy", "units": {"heat capacity": "J/(K·mol of atoms)", "standard entropy": "J/(K·mol of atoms)"}, "notes": ["A measured heat capacity is at constant pressure, and so tends to lie above one at constant volume. It also includes any share of the spins and of the conduction electrons.", "A measured entropy includes any share of the spins and of the conduction electrons, and what expansion adds, which a value at a fixed volume leaves out.", "The starting structure is a measured one from the Crystallography Open Database, with 10 atoms in the primitive cell.", "A method without structure_from relaxed the crystal itself. Its time sums all of its runs on this crystal, with any search of magnetic orders. A method with structure_from starts from that ground state, whose runs its time leaves out, and so does one with relaxed_again_from, which then relaxes the crystal by its own method. Runs on elements and free atoms, which many crystals share, are mostly left out too. Machines differ, so like runs' times can differ severalfold. K-points are counted before symmetry."], "measured": [{"quantity": "heat capacity", "value": 18.42, "conditions": "at 298.15 K, from a thermochemical table", "source": "quoted by the CRC Handbook of Chemistry and Physics, 2000"}, {"quantity": "standard entropy", "value": 17, "conditions": "at 298.15 K, from a thermochemical table", "source": "quoted by the CRC Handbook of Chemistry and Physics, 2000"}], "calculated": {"learned potentials": [{"method": "PET-MAD, quasi-harmonic to first order, at constant pressure, on a structure that the potential relaxed and DFT didn't, at 300 K", "program": "the learned potential PET-MAD", "relaxed_again_from": "r²SCAN", "calculation": "quasi-harmonic phonons in a learned potential", "values": {"heat capacity": 18.5}, "minus_measured": {"heat capacity": 0.1}, "vCPU_hours": 0.12, "longest_run": "The learned potential PET-MAD, relaxation, and quasi-harmonic phonons in supercells (10-atom unit cell): 90 s on 4 vCPUs (AMD EPYC)"}, {"method": "PET-OMAD, quasi-harmonic to first order, at constant pressure, on a structure that the potential relaxed and DFT didn't, at 300 K", "program": "the learned potential PET-OMAD", "relaxed_again_from": "r²SCAN", "calculation": "quasi-harmonic phonons in a learned potential", "values": {"heat capacity": 18.9}, "minus_measured": {"heat capacity": 0.5}, "vCPU_hours": 0.097, "longest_run": "The learned potential PET-OMAD, relaxation, and quasi-harmonic phonons in supercells (10-atom unit cell): 77 s on 4 vCPUs (AMD EPYC)"}, {"method": "PET-OMat, quasi-harmonic to first order, at constant pressure, on a structure that the potential relaxed and DFT didn't, at 300 K", "program": "the learned potential PET-OMat", "relaxed_again_from": "r²SCAN", "calculation": "quasi-harmonic phonons in a learned potential", "values": {"heat capacity": 19.1}, "minus_measured": {"heat capacity": 0.7}, "vCPU_hours": 0.097, "longest_run": "The learned potential PET-OMat, relaxation, and quasi-harmonic phonons in supercells (10-atom unit cell): 77 s on 4 vCPUs (AMD EPYC)"}], "GGAs": [{"method": "PBEsol, quasi-harmonic to first order, at constant pressure, with the electrons' part, if any, at 300 K, on the crystal relaxed again in that", "program": "The DFT code; the learned potential PET-OMAD; the learned potential PET-MAD; the learned potential PET-OMat", "relaxed_again_from": "r²SCAN", "calculation": "quasi-harmonic phonons", "notes": ["Learned potentials only chose its wavevectors and screened its stability."], "values": {"heat capacity": 18.8}, "minus_measured": {"heat capacity": 0.4}, "vCPU_hours": 67, "longest_run": "PBEsol single point (40 atoms, 60 k-points): 98 s on 16 vCPUs (Intel Xeon)"}], "meta-GGAs": [{"method": "r²SCAN, quasi-harmonic to first order, at constant pressure, with the electrons' part, if any, at 300 K", "program": "The DFT code; the learned potential PET-OMAD; the learned potential PET-MAD; the learned potential PET-OMat", "structure_from": "r²SCAN", "calculation": "quasi-harmonic phonons", "notes": ["Learned potentials only chose its wavevectors and screened its stability."], "values": {"heat capacity": 18.5}, "minus_measured": {"heat capacity": 0.1}, "vCPU_hours": 94, "longest_run": "r²SCAN single point (40 atoms, 48 k-points): 87 s on 16 vCPUs (Intel Xeon)"}]}}